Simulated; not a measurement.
{"formula": "GaN", "space_group": "P6_3mc", "property": "sound and Debye temperature", "units": {"longitudinal speed of sound": "km/s", "transverse speed of sound": "km/s", "Debye temperature": "K"}, "notes": ["The starting structure is a calculated one from the Materials Project, with 4 atoms in the primitive cell.", "A method without structure_from relaxed the crystal itself. Its time sums all of its runs on this crystal, with any search of magnetic orders. A method with structure_from starts from that ground state, whose runs its time leaves out, and so does one with relaxed_again_from, which then relaxes the crystal by its own method. Runs on elements and free atoms, which many crystals share, are mostly left out too. Machines differ, so like runs' times can differ severalfold. K-points are counted before symmetry."], "measured": [{"quantity": "longitudinal speed of sound", "value": 7.8, "conditions": "from the single-crystal elastic constants", "source": "assessed by Råsander and Moram, arXiv:1804.06924, 2018"}, {"quantity": "transverse speed of sound", "value": 4.44, "conditions": "from the single-crystal elastic constants", "source": "assessed by Råsander and Moram, arXiv:1804.06924, 2018"}, {"quantity": "Debye temperature", "value": 653, "conditions": "from the single-crystal elastic constants", "source": "assessed by Råsander and Moram, arXiv:1804.06924, 2018"}], "calculated": {"hybrid functionals": [{"method": "B3LYP, from the polycrystal's moduli", "program": "dft", "structure_from": "B3LYP", "calculation": "small strains in a hybrid", "notes": ["The DFT code strained the relaxed crystal in B3LYP. Its stresses are corrected for a coarse k-mesh by runs of r²SCAN."], "values": {"Debye temperature": 645}, "minus_measured": {"Debye temperature": -8}, "vCPU_hours": 0.6, "longest_run": "B3LYP relaxation in a fixed cell for the elastic constants (4 atoms, 144 k-points, 3 steps): 51 s on 16 vCPUs (AMD EPYC)"}, {"method": "HSE06+D3, from the polycrystal's moduli", "program": "dft", "structure_from": "HSE06+D3", "calculation": "small strains in HSE06", "notes": ["The DFT code strained the relaxed crystal in HSE06+D3. Its stresses are corrected for a coarse k-mesh by runs of r²SCAN+rVV10."], "values": {"Debye temperature": 640}, "minus_measured": {"Debye temperature": -13}, "vCPU_hours": 0.33, "longest_run": "r²SCAN+rVV10 relaxation in a fixed cell for the elastic constants (4 atoms, 486 k-points, 3 steps): 23 s on 4 vCPUs (Intel Xeon)"}, {"method": "HSE06, from the polycrystal's moduli", "program": "dft", "structure_from": "HSE06", "calculation": "small strains in HSE06", "notes": ["The DFT code strained the relaxed crystal in HSE06. Its stresses are corrected for a coarse k-mesh by runs of r²SCAN."], "values": {"Debye temperature": 641}, "minus_measured": {"Debye temperature": -12}, "vCPU_hours": 1.2, "longest_run": "HSE06 relaxation in a fixed cell for the elastic constants (4 atoms, 144 k-points, 3 steps): 1.8 min on 16 vCPUs (Intel Xeon)"}, {"method": "HSEsol, from the polycrystal's moduli", "program": "dft", "structure_from": "HSEsol", "calculation": "small strains in a hybrid", "notes": ["The DFT code strained the relaxed crystal in HSEsol. Its stresses are corrected for a coarse k-mesh by runs of r²SCAN."], "values": {"Debye temperature": 646}, "minus_measured": {"Debye temperature": -7}, "vCPU_hours": 0.45, "longest_run": "HSEsol relaxation in a fixed cell for the elastic constants (4 atoms, 144 k-points, 3 steps): 26 s on 16 vCPUs (AMD EPYC)"}, {"method": "PBE0, from the polycrystal's moduli", "program": "dft", "structure_from": "PBE0", "calculation": "small strains in a hybrid", "notes": ["The DFT code strained the relaxed crystal in PBE0. Its stresses are corrected for a coarse k-mesh by runs of r²SCAN."], "values": {"Debye temperature": 642}, "minus_measured": {"Debye temperature": -11}, "vCPU_hours": 0.63, "longest_run": "PBE0 relaxation in a fixed cell for the elastic constants (4 atoms, 144 k-points, 3 steps): 41 s on 16 vCPUs (AMD EPYC)"}, {"method": "r²SCAN0, from the polycrystal's moduli", "program": "dft", "structure_from": "r²SCAN0", "calculation": "small strains in a hybrid", "notes": ["The DFT code strained the relaxed crystal in r²SCAN0. Its stresses are corrected for a coarse k-mesh by runs of r²SCAN."], "values": {"Debye temperature": 657}, "minus_measured": {"Debye temperature": 4}, "vCPU_hours": 0.74, "longest_run": "r²SCAN0 relaxation in a fixed cell for the elastic constants (4 atoms, 144 k-points, 3 steps): 45 s on 16 vCPUs (AMD EPYC)"}, {"method": "r²SCANh, from the polycrystal's moduli", "program": "dft", "structure_from": "r²SCANh", "calculation": "small strains in a hybrid", "notes": ["The DFT code strained the relaxed crystal in r²SCANh. Its stresses are corrected for a coarse k-mesh by runs of r²SCAN."], "values": {"Debye temperature": 644}, "minus_measured": {"Debye temperature": -9}, "vCPU_hours": 0.6, "longest_run": "r²SCANh relaxation in a fixed cell for the elastic constants (4 atoms, 144 k-points, 2 steps): 39 s on 16 vCPUs (Intel Xeon)"}]}}